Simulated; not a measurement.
{"formula": "TiNi3", "space_group": "P6_3/mmc", "property": "cell", "units": {"volume": "Å³ per atom", "a": "Å", "c": "Å"}, "notes": ["The measured volume is a single paper's, mostly at room temperature, and other papers' can differ from it by 1 or 2%.", "A calculated cell leaves out zero-point and thermal expansion, unless its method names them.", "The starting structure is a measured one from the Crystallography Open Database, with 16 atoms in the primitive cell.", "A method without structure_from relaxed the crystal itself. Its time sums all of its runs on this crystal, with any search of magnetic orders. A method with structure_from starts from that ground state, whose runs its time leaves out, and so does one with relaxed_again_from, which then relaxes the crystal by its own method. Runs on elements and free atoms, which many crystals share, are mostly left out too. Machines differ, so like runs' times can differ severalfold. K-points are counted before symmetry."], "measured": [{"quantity": "volume", "value": 11.67, "conditions": "at an unlisted temperature", "source": "Zeitschrift für Kristallographie 101, 78, 1939; COD 1010452", "remark": "Cells that old were often given in kX units, and so may be 0.2% too short."}, {"quantity": "a", "value": 5.096, "conditions": "at an unlisted temperature", "source": "Zeitschrift für Kristallographie 101, 78, 1939; COD 1010452"}, {"quantity": "c", "value": 8.304, "conditions": "at an unlisted temperature", "source": "Zeitschrift für Kristallographie 101, 78, 1939; COD 1010452"}], "calculated": {"learned potentials": [{"method": "MACE-MPA-0 (a learned potential that was trained on PBE), at its own relaxed structure and not DFT's", "program": "UPET 0.3.1; MACE 0.3.16; ASE 3.30", "calculation": "a look by learned potentials", "values": {"volume": 11.79}, "minus_measured": {"volume": 0.12}, "vCPU_hours": 0.48, "longest_run": "The learned potentials MACE-MPA-0, PET-MAD, PET-OMat and PET-OMATPES, relaxation in each (29 atoms): 52 s on 4 vCPUs (Intel Xeon)", "time_is_shared_with": ["PET-OMATPES", "PET-OMat"]}, {"method": "PET-OMat (a learned potential that was trained on PBE), at its own relaxed structure and not DFT's", "program": "UPET 0.3.1; MACE 0.3.16; ASE 3.30", "calculation": "a look by learned potentials", "values": {"volume": 11.66}, "minus_measured": {"volume": -0.01}, "vCPU_hours": 0.48, "longest_run": "The learned potentials MACE-MPA-0, PET-MAD, PET-OMat and PET-OMATPES, relaxation in each (29 atoms): 52 s on 4 vCPUs (Intel Xeon)", "time_is_shared_with": ["PET-OMATPES", "MACE-MPA-0"]}, {"method": "PET-OMATPES (a learned potential that was trained on r²SCAN), at its own relaxed structure and not DFT's", "program": "UPET 0.3.1; MACE 0.3.16; ASE 3.30", "calculation": "a look by learned potentials", "values": {"volume": 11.39}, "minus_measured": {"volume": -0.28}, "vCPU_hours": 0.48, "longest_run": "The learned potentials MACE-MPA-0, PET-MAD, PET-OMat and PET-OMATPES, relaxation in each (29 atoms): 52 s on 4 vCPUs (Intel Xeon)", "time_is_shared_with": ["PET-OMat", "MACE-MPA-0"]}], "the local density approximation": [{"method": "LDA", "program": "our DFT code", "values": {"volume": 10.9, "a": 4.977, "c": 8.126}, "minus_measured": {"volume": -0.77, "a": -0.119, "c": -0.178}, "volume_above_measured_percent": -6.6, "vCPU_hours": 0.3, "longest_run": "Our DFT code, LDA single point (16 atoms, 600 k-points): 22 s on 4 vCPUs (Intel Xeon)"}], "GGAs": [{"method": "AM05", "program": "VASP 6.6.1", "values": {"volume": 11.25, "a": 5.032, "c": 8.208}, "minus_measured": {"volume": -0.42, "a": -0.064, "c": -0.096}, "volume_above_measured_percent": -3.6}, {"method": "BLYP", "program": "our DFT code", "values": {"volume": 12.26, "a": 5.175, "c": 8.456}, "minus_measured": {"volume": 0.59, "a": 0.079, "c": 0.152}, "volume_above_measured_percent": 5.0, "vCPU_hours": 0.31, "longest_run": "Our DFT code, BLYP single point (16 atoms, 600 k-points): 29 s on 4 vCPUs (Intel Xeon)"}, {"method": "PBE", "program": "VASP 6.6.1", "values": {"volume": 11.77, "a": 5.109, "c": 8.332}, "minus_measured": {"volume": 0.1, "a": 0.013, "c": 0.028}, "volume_above_measured_percent": 0.8}, {"method": "PBE", "program": "our DFT code", "values": {"volume": 11.76, "a": 5.107, "c": 8.332}, "minus_measured": {"volume": 0.09, "a": 0.011, "c": 0.028}, "volume_above_measured_percent": 0.8, "vCPU_hours": 0.3, "longest_run": "Our DFT code, PBE single point (16 atoms, 600 k-points): 26 s on 4 vCPUs (Intel Xeon)"}, {"method": "PBEsol", "program": "our DFT code", "values": {"volume": 11.26, "a": 5.033, "c": 8.211}, "minus_measured": {"volume": -0.41, "a": -0.063, "c": -0.093}, "volume_above_measured_percent": -3.5, "vCPU_hours": 0.3, "longest_run": "Our DFT code, PBEsol single point (16 atoms, 600 k-points): 23 s on 4 vCPUs (Intel Xeon)"}, {"method": "PBEsol", "program": "VASP 6.6.1", "values": {"volume": 11.28, "a": 5.037, "c": 8.212}, "minus_measured": {"volume": -0.39, "a": -0.059, "c": -0.092}, "volume_above_measured_percent": -3.4}, {"method": "revPBE", "program": "our DFT code", "values": {"volume": 11.99, "a": 5.14, "c": 8.384}, "minus_measured": {"volume": 0.32, "a": 0.044, "c": 0.08}, "volume_above_measured_percent": 2.7, "vCPU_hours": 0.27, "longest_run": "Our DFT code, revPBE single point (16 atoms, 600 k-points): 29 s on 4 vCPUs (Intel Xeon)"}, {"method": "RPBE", "program": "our DFT code", "values": {"volume": 12.08, "a": 5.153, "c": 8.405}, "minus_measured": {"volume": 0.41, "a": 0.057, "c": 0.101}, "volume_above_measured_percent": 3.5, "vCPU_hours": 0.33, "longest_run": "Our DFT code, RPBE single point (16 atoms, 600 k-points): 29 s on 4 vCPUs (Intel Xeon)"}], "GGAs with dispersion forces": [{"method": "BEEF-vdW", "program": "VASP 6.6.1", "values": {"volume": 11.93, "a": 5.129, "c": 8.381}, "minus_measured": {"volume": 0.26, "a": 0.033, "c": 0.077}, "volume_above_measured_percent": 2.2}, {"method": "optB86b-vdW", "program": "VASP 6.6.1", "values": {"volume": 11.48, "a": 5.066, "c": 8.266}, "minus_measured": {"volume": -0.19, "a": -0.03, "c": -0.038}, "volume_above_measured_percent": -1.6}, {"method": "optB88-vdW", "program": "VASP 6.6.1", "values": {"volume": 11.67, "a": 5.094, "c": 8.312}, "minus_measured": {"volume": 0.0, "a": -0.002, "c": 0.008}, "volume_above_measured_percent": 0.0}, {"method": "PBE+D3", "program": "our DFT code", "values": {"volume": 11.32, "a": 5.042, "c": 8.228}, "minus_measured": {"volume": -0.35, "a": -0.054, "c": -0.076}, "volume_above_measured_percent": -3.0, "vCPU_hours": 0.34, "longest_run": "Our DFT code, PBE+D3 single point (16 atoms, 600 k-points): 27 s on 4 vCPUs (Intel Xeon)"}, {"method": "rev-vdW-DF2", "program": "VASP 6.6.1", "values": {"volume": 11.53, "a": 5.072, "c": 8.277}, "minus_measured": {"volume": -0.14, "a": -0.024, "c": -0.027}, "volume_above_measured_percent": -1.2}, {"method": "revPBE+D3", "program": "our DFT code", "values": {"volume": 11.13, "a": 5.013, "c": 8.181}, "minus_measured": {"volume": -0.54, "a": -0.083, "c": -0.123}, "volume_above_measured_percent": -4.6, "vCPU_hours": 0.3, "longest_run": "Our DFT code, revPBE+D3 single point (16 atoms, 600 k-points): 28 s on 4 vCPUs (Intel Xeon)"}, {"method": "rVV10", "program": "VASP 6.6.1", "values": {"volume": 11.92, "a": 5.128, "c": 8.372}, "minus_measured": {"volume": 0.25, "a": 0.032, "c": 0.068}, "volume_above_measured_percent": 2.1}, {"method": "vdW-DF-cx", "program": "VASP 6.6.1", "values": {"volume": 11.33, "a": 5.042, "c": 8.232}, "minus_measured": {"volume": -0.34, "a": -0.054, "c": -0.072}, "volume_above_measured_percent": -3.0}, {"method": "vdW-DF2", "program": "VASP 6.6.1", "values": {"volume": 12.58, "a": 5.222, "c": 8.524}, "minus_measured": {"volume": 0.91, "a": 0.126, "c": 0.22}, "volume_above_measured_percent": 7.8}, {"method": "vdW-DF3-opt2", "program": "VASP 6.6.1", "values": {"volume": 11.48, "a": 5.066, "c": 8.264}, "minus_measured": {"volume": -0.19, "a": -0.03, "c": -0.04}, "volume_above_measured_percent": -1.7}], "meta-GGAs": [{"method": "LAK", "program": "VASP 6.6.1", "values": {"volume": 11.94, "a": 5.138, "c": 8.355}, "minus_measured": {"volume": 0.27, "a": 0.042, "c": 0.051}, "volume_above_measured_percent": 2.3}, {"method": "MS2", "program": "VASP 6.6.1", "values": {"volume": 11.31, "a": 5.043, "c": 8.219}, "minus_measured": {"volume": -0.36, "a": -0.053, "c": -0.085}, "volume_above_measured_percent": -3.1}, {"method": "OFR2", "program": "VASP 6.6.1", "values": {"volume": 11.29, "a": 5.041, "c": 8.211}, "minus_measured": {"volume": -0.38, "a": -0.055, "c": -0.093}, "volume_above_measured_percent": -3.3}, {"method": "revTPSS", "program": "VASP 6.6.1", "values": {"volume": 11.26, "a": 5.035, "c": 8.206}, "minus_measured": {"volume": -0.41, "a": -0.061, "c": -0.098}, "volume_above_measured_percent": -3.5}, {"method": "r²SCAN", "program": "our DFT code", "values": {"volume": 11.38, "a": 5.053, "c": 8.237}, "minus_measured": {"volume": -0.29, "a": -0.043, "c": -0.067}, "volume_above_measured_percent": -2.5, "vCPU_hours": 0.3, "longest_run": "Our DFT code, r²SCAN single point (16 atoms, 600 k-points): 25 s on 4 vCPUs (Intel Xeon)"}, {"method": "r²SCAN", "program": "VASP 6.6.1", "values": {"volume": 11.37, "a": 5.051, "c": 8.231}, "minus_measured": {"volume": -0.3, "a": -0.045, "c": -0.073}, "volume_above_measured_percent": -2.6}, {"method": "r²SCAN", "program": "ABINIT 10.8.3", "values": {"volume": 11.46, "a": 5.066, "c": 8.251}, "minus_measured": {"volume": -0.21, "a": -0.03, "c": -0.053}, "volume_above_measured_percent": -1.8}, {"method": "r²SCAN+D3", "program": "our DFT code", "values": {"volume": 11.19, "a": 5.024, "c": 8.191}, "minus_measured": {"volume": -0.48, "a": -0.072, "c": -0.113}, "volume_above_measured_percent": -4.1, "vCPU_hours": 0.39, "longest_run": "Our DFT code, r²SCAN+D3 single point with band energies (16 atoms, 320 k-points, bands at 328 k-points): 33 s on 16 vCPUs (Intel Xeon)"}, {"method": "r²SCAN+D4", "program": "our DFT code", "values": {"volume": 11.3, "a": 5.04, "c": 8.216}, "minus_measured": {"volume": -0.37, "a": -0.056, "c": -0.088}, "volume_above_measured_percent": -3.2, "vCPU_hours": 0.35, "longest_run": "Our DFT code, r²SCAN+D4 single point (16 atoms, 600 k-points): 29 s on 4 vCPUs (Intel Xeon)"}, {"method": "r²SCAN+rVV10", "program": "our DFT code", "values": {"volume": 11.28, "a": 5.037, "c": 8.211}, "minus_measured": {"volume": -0.39, "a": -0.059, "c": -0.093}, "volume_above_measured_percent": -3.4, "vCPU_hours": 0.4, "longest_run": "Our DFT code, r²SCAN+rVV10 single point (16 atoms, 75 k-points, spin-polarised): 22 s on 4 vCPUs (Intel Xeon)"}, {"method": "r²SCAN-L", "program": "VASP 6.6.1", "values": {"volume": 11.58, "a": 5.082, "c": 8.282}, "minus_measured": {"volume": -0.09, "a": -0.014, "c": -0.022}, "volume_above_measured_percent": -0.8}], "hybrid functionals": [{"method": "B3LYP", "program": "our DFT code", "values": {"volume": 11.75, "a": 5.1, "c": 8.349}, "minus_measured": {"volume": 0.08, "a": 0.004, "c": 0.045}, "volume_above_measured_percent": 0.7, "vCPU_hours": 4.6, "longest_run": "Our DFT code, B3LYP relaxation (16 atoms, 75 k-points, 5 steps): 4.4 min on 16 vCPUs (AMD EPYC)"}, {"method": "HSE06", "program": "our DFT code", "values": {"volume": 11.32, "a": 5.037, "c": 8.245}, "minus_measured": {"volume": -0.35, "a": -0.059, "c": -0.059}, "volume_above_measured_percent": -3.0, "vCPU_hours": 3.1, "longest_run": "Our DFT code, HSE06 relaxation (16 atoms, 75 k-points, 4 steps): 3.4 min on 16 vCPUs (AMD EPYC)"}, {"method": "HSE06+D3", "program": "our DFT code", "values": {"volume": 10.81, "a": 4.959, "c": 8.118}, "minus_measured": {"volume": -0.86, "a": -0.137, "c": -0.186}, "volume_above_measured_percent": -7.4, "vCPU_hours": 3.5, "longest_run": "Our DFT code, HSE06+D3 relaxation (16 atoms, 75 k-points, 6 steps): 5.3 min on 16 vCPUs (Intel Xeon)"}, {"method": "HSEsol", "program": "our DFT code", "values": {"volume": 10.99, "a": 4.988, "c": 8.163}, "minus_measured": {"volume": -0.68, "a": -0.108, "c": -0.141}, "volume_above_measured_percent": -5.8, "vCPU_hours": 2.7, "longest_run": "Our DFT code, HSEsol relaxation (16 atoms, 75 k-points, 5 steps): 2.9 min on 16 vCPUs (AMD EPYC)"}, {"method": "PBE0", "program": "our DFT code", "values": {"volume": 11.31, "a": 5.035, "c": 8.241}, "minus_measured": {"volume": -0.36, "a": -0.061, "c": -0.063}, "volume_above_measured_percent": -3.1, "vCPU_hours": 6.4, "longest_run": "Our DFT code, PBE0 relaxation (16 atoms, 75 k-points, 4 steps): 12 min on 16 vCPUs (Intel Xeon)"}, {"method": "r²SCAN0", "program": "our DFT code", "values": {"volume": 11.09, "a": 5.004, "c": 8.186}, "minus_measured": {"volume": -0.58, "a": -0.092, "c": -0.118}, "volume_above_measured_percent": -5.0, "vCPU_hours": 7.6, "longest_run": "Our DFT code, r²SCAN0 single point (16 atoms, 75 k-points, spin-polarised): 6.6 min on 32 vCPUs (Intel Xeon)"}, {"method": "r²SCANh", "program": "our DFT code", "values": {"volume": 11.26, "a": 5.03, "c": 8.219}, "minus_measured": {"volume": -0.41, "a": -0.066, "c": -0.085}, "volume_above_measured_percent": -3.6, "vCPU_hours": 5.3, "longest_run": "Our DFT code, r²SCANh single point (16 atoms, 75 k-points, spin-polarised): 4.0 min on 32 vCPUs (Intel Xeon)"}]}, "without_a_value": [{"methods": ["PBE+U in our DFT code"], "why": "Our set-up doesn't run it: PBE+U's Hubbard U and elements' energies were fitted to oxides, and don't hold in an alloy."}, {"methods": ["SCAN in VASP"], "why": "Our set-up doesn't run it."}]}